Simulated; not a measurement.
{"formula": "Co3Sn2S2", "space_group": "R-3m", "property": "Sommerfeld coefficient", "units": {"Sommerfeld coefficient": "mJ/(mol K²)"}, "notes": ["A measured coefficient includes the enhancement of the electrons' mass by phonons and by spin fluctuations.", "The measured volume is a single paper's, mostly at room temperature, and other papers' can differ from it by 1 or 2%.", "A value from a ground state's bands leaves out spin–orbit coupling.", "The starting structure is a measured one from the Crystallography Open Database, with 7 atoms in the primitive cell.", "The ground states with a U are in PBE+U (U = 3.32 eV on Co).", "Each ground state has the lowest of a few collinear magnetic orders, which needn't be the real crystal's.", "A method without structure_from relaxed the crystal itself. Its time sums all of its runs on this crystal, with any search of magnetic orders. A method with structure_from starts from that ground state, whose runs its time leaves out, and so does one with relaxed_again_from, which then relaxes the crystal by its own method. Runs on elements and free atoms, which many crystals share, are mostly left out too. Machines differ, so like runs' times can differ severalfold. K-points are counted before symmetry."], "notes_on_several_methods": [{"methods": ["LDA's bands alone, averaged over about 0.1 eV", "AM05's bands alone, averaged over about 0.1 eV", "BLYP's bands alone, averaged over about 0.1 eV", "PBE's bands alone, averaged over about 0.1 eV", "PBEsol's bands alone, averaged over about 0.1 eV", "revPBE's bands alone, averaged over about 0.1 eV", "RPBE's bands alone, averaged over about 0.1 eV", "BEEF-vdW's bands alone, averaged over about 0.1 eV", "optB86b-vdW's bands alone, averaged over about 0.1 eV", "optB88-vdW's bands alone, averaged over about 0.1 eV", "PBE+D3's bands alone, averaged over about 0.1 eV", "rev-vdW-DF2's bands alone, averaged over about 0.1 eV", "revPBE+D3's bands alone, averaged over about 0.1 eV", "rVV10's bands alone, averaged over about 0.1 eV", "vdW-DF-cx's bands alone, averaged over about 0.1 eV", "vdW-DF2's bands alone, averaged over about 0.1 eV", "vdW-DF3-opt2's bands alone, averaged over about 0.1 eV", "LAK's bands alone, averaged over about 0.1 eV", "MS2's bands alone, averaged over about 0.1 eV", "OFR2's bands alone, averaged over about 0.1 eV", "r²SCAN's bands alone, averaged over about 0.1 eV", "r²SCAN+D3's bands alone, averaged over about 0.1 eV", "r²SCAN+D4's bands alone, averaged over about 0.1 eV", "r²SCAN+rVV10's bands alone, averaged over about 0.1 eV"], "note": "The ground state's runs didn't search the filling of the open d or f shell, so a state of lower energy, perhaps with a gap, may have been missed."}], "measured": [{"quantity": "Sommerfeld coefficient", "value": 11, "conditions": "at low temperatures, from the heat capacity, on a single crystal", "source": "Lyu et al., arXiv:2609.24044, 2026"}], "calculated": {"the local density approximation": [{"method": "LDA's bands alone, averaged over about 0.1 eV", "program": "our DFT code", "qualified_as": {"Sommerfeld coefficient": "in its own ferromagnetic order"}, "values": {"Sommerfeld coefficient": 9.82}, "minus_measured": {"Sommerfeld coefficient": -1.18}, "volume_above_measured_percent": -6.3, "magnetic_order": "ferromagnetic, undecided", "vCPU_hours": 0.65, "longest_run": "Our DFT code, LDA single point with band energies (7 atoms, 1,024 k-points, bands at 209 k-points, spin-polarised): 35 s on 16 vCPUs (Intel Xeon)"}], "GGAs": [{"method": "AM05's bands alone, averaged over about 0.1 eV", "program": "VASP 6.6.1", "qualified_as": {"Sommerfeld coefficient": "in its own ferromagnetic order"}, "values": {"Sommerfeld coefficient": 7.21}, "minus_measured": {"Sommerfeld coefficient": -3.79}, "volume_above_measured_percent": -4.0, "magnetic_order": "ferromagnetic"}, {"method": "BLYP's bands alone, averaged over about 0.1 eV", "program": "our DFT code", "qualified_as": {"Sommerfeld coefficient": "in its own ferromagnetic order"}, "values": {"Sommerfeld coefficient": 6.48}, "minus_measured": {"Sommerfeld coefficient": -4.52}, "volume_above_measured_percent": 10.1, "magnetic_order": "ferromagnetic", "vCPU_hours": 1.1, "longest_run": "Our DFT code, BLYP single point (7 atoms, 7×7×7 k-mesh, spin-polarised, light settings): 52 s on 4 vCPUs (Intel Xeon)"}, {"method": "PBE's bands alone, averaged over about 0.1 eV", "program": "our DFT code", "qualified_as": {"Sommerfeld coefficient": "in its own ferromagnetic order"}, "values": {"Sommerfeld coefficient": 5.31}, "minus_measured": {"Sommerfeld coefficient": -5.69}, "volume_above_measured_percent": 1.6, "magnetic_order": "ferromagnetic", "vCPU_hours": 0.69, "longest_run": "Our DFT code, PBE single point (7 atoms, 7×7×7 k-mesh, spin-polarised, light settings): 46 s on 4 vCPUs (Intel Xeon)"}, {"method": "PBEsol's bands alone, averaged over about 0.1 eV", "program": "our DFT code", "qualified_as": {"Sommerfeld coefficient": "in its own ferromagnetic order"}, "values": {"Sommerfeld coefficient": 5.93}, "minus_measured": {"Sommerfeld coefficient": -5.07}, "volume_above_measured_percent": -3.5, "magnetic_order": "ferromagnetic", "vCPU_hours": 0.88, "longest_run": "Our DFT code, PBEsol single point (7 atoms, 7×7×7 k-mesh, spin-polarised, light settings): 42 s on 4 vCPUs (Intel Xeon)"}, {"method": "revPBE's bands alone, averaged over about 0.1 eV", "program": "our DFT code", "qualified_as": {"Sommerfeld coefficient": "in its own ferromagnetic order"}, "values": {"Sommerfeld coefficient": 5.35}, "minus_measured": {"Sommerfeld coefficient": -5.65}, "volume_above_measured_percent": 3.7, "magnetic_order": "ferromagnetic", "vCPU_hours": 0.76, "longest_run": "Our DFT code, revPBE single point (7 atoms, 7×7×7 k-mesh, spin-polarised, light settings): 46 s on 4 vCPUs (Intel Xeon)"}, {"method": "RPBE's bands alone, averaged over about 0.1 eV", "program": "our DFT code", "qualified_as": {"Sommerfeld coefficient": "in its own ferromagnetic order"}, "values": {"Sommerfeld coefficient": 5.39}, "minus_measured": {"Sommerfeld coefficient": -5.61}, "volume_above_measured_percent": 4.6, "magnetic_order": "ferromagnetic", "vCPU_hours": 1.1, "longest_run": "Our DFT code, RPBE single point (7 atoms, 7×7×7 k-mesh, spin-polarised, light settings): 47 s on 4 vCPUs (Intel Xeon)"}], "GGAs with dispersion forces": [{"method": "BEEF-vdW's bands alone, averaged over about 0.1 eV", "program": "VASP 6.6.1", "qualified_as": {"Sommerfeld coefficient": "in its own ferromagnetic order"}, "values": {"Sommerfeld coefficient": 5.29}, "minus_measured": {"Sommerfeld coefficient": -5.71}, "volume_above_measured_percent": 3.4, "magnetic_order": "ferromagnetic"}, {"method": "optB86b-vdW's bands alone, averaged over about 0.1 eV", "program": "VASP 6.6.1", "qualified_as": {"Sommerfeld coefficient": "in its own ferromagnetic order"}, "values": {"Sommerfeld coefficient": 5.52}, "minus_measured": {"Sommerfeld coefficient": -5.48}, "volume_above_measured_percent": -0.9, "magnetic_order": "ferromagnetic"}, {"method": "optB88-vdW's bands alone, averaged over about 0.1 eV", "program": "VASP 6.6.1", "qualified_as": {"Sommerfeld coefficient": "in its own ferromagnetic order"}, "values": {"Sommerfeld coefficient": 5.53}, "minus_measured": {"Sommerfeld coefficient": -5.47}, "volume_above_measured_percent": 1.9, "magnetic_order": "ferromagnetic"}, {"method": "PBE+D3's bands alone, averaged over about 0.1 eV", "program": "our DFT code", "qualified_as": {"Sommerfeld coefficient": "in its own ferromagnetic order"}, "values": {"Sommerfeld coefficient": 5.24}, "minus_measured": {"Sommerfeld coefficient": -5.76}, "volume_above_measured_percent": -2.6, "magnetic_order": "ferromagnetic", "vCPU_hours": 0.86, "longest_run": "Our DFT code, PBE+D3 single point (14 atoms, 200 k-points, spin-polarised, light settings): 44 s on 16 vCPUs (Intel Xeon)"}, {"method": "rev-vdW-DF2's bands alone, averaged over about 0.1 eV", "program": "VASP 6.6.1", "qualified_as": {"Sommerfeld coefficient": "in its own ferromagnetic order"}, "values": {"Sommerfeld coefficient": 5.61}, "minus_measured": {"Sommerfeld coefficient": -5.39}, "volume_above_measured_percent": -0.4, "magnetic_order": "ferromagnetic"}, {"method": "revPBE+D3's bands alone, averaged over about 0.1 eV", "program": "our DFT code", "qualified_as": {"Sommerfeld coefficient": "in its own ferromagnetic order"}, "values": {"Sommerfeld coefficient": 5.22}, "minus_measured": {"Sommerfeld coefficient": -5.78}, "volume_above_measured_percent": -4.3, "magnetic_order": "ferromagnetic", "vCPU_hours": 0.78, "longest_run": "Our DFT code, revPBE+D3 single point (7 atoms, 7×7×7 k-mesh, spin-polarised, light settings): 45 s on 4 vCPUs (Intel Xeon)"}, {"method": "rVV10's bands alone, averaged over about 0.1 eV", "program": "VASP 6.6.1", "qualified_as": {"Sommerfeld coefficient": "in its own ferromagnetic order"}, "values": {"Sommerfeld coefficient": 5.47}, "minus_measured": {"Sommerfeld coefficient": -5.53}, "volume_above_measured_percent": 4.5, "magnetic_order": "ferromagnetic"}, {"method": "vdW-DF-cx's bands alone, averaged over about 0.1 eV", "program": "VASP 6.6.1", "qualified_as": {"Sommerfeld coefficient": "in its own ferromagnetic order"}, "values": {"Sommerfeld coefficient": 5.68}, "minus_measured": {"Sommerfeld coefficient": -5.32}, "volume_above_measured_percent": -2.7, "magnetic_order": "ferromagnetic"}, {"method": "vdW-DF2's bands alone, averaged over about 0.1 eV", "program": "VASP 6.6.1", "qualified_as": {"Sommerfeld coefficient": "in its own ferromagnetic order"}, "values": {"Sommerfeld coefficient": 7.3}, "minus_measured": {"Sommerfeld coefficient": -3.7}, "volume_above_measured_percent": 14.4, "magnetic_order": "ferromagnetic"}, {"method": "vdW-DF3-opt2's bands alone, averaged over about 0.1 eV", "program": "VASP 6.6.1", "qualified_as": {"Sommerfeld coefficient": "in its own ferromagnetic order"}, "values": {"Sommerfeld coefficient": 5.62}, "minus_measured": {"Sommerfeld coefficient": -5.38}, "volume_above_measured_percent": -0.9, "magnetic_order": "ferromagnetic"}], "meta-GGAs": [{"method": "LAK's bands alone, averaged over about 0.1 eV", "program": "VASP 6.6.1", "qualified_as": {"Sommerfeld coefficient": "in its own ferromagnetic order"}, "values": {"Sommerfeld coefficient": 7.3}, "minus_measured": {"Sommerfeld coefficient": -3.7}, "volume_above_measured_percent": 12.1, "magnetic_order": "ferromagnetic"}, {"method": "MS2's bands alone, averaged over about 0.1 eV", "program": "VASP 6.6.1", "qualified_as": {"Sommerfeld coefficient": "in its own ferromagnetic order"}, "values": {"Sommerfeld coefficient": 3.17}, "minus_measured": {"Sommerfeld coefficient": -7.83}, "volume_above_measured_percent": 0.0, "magnetic_order": "ferromagnetic, undecided"}, {"method": "OFR2's bands alone, averaged over about 0.1 eV", "program": "VASP 6.6.1", "qualified_as": {"Sommerfeld coefficient": "in its own ferromagnetic order"}, "values": {"Sommerfeld coefficient": 4.65}, "minus_measured": {"Sommerfeld coefficient": -6.35}, "volume_above_measured_percent": -2.3, "magnetic_order": "ferromagnetic"}, {"method": "r²SCAN's bands alone, averaged over about 0.1 eV", "program": "our DFT code", "qualified_as": {"Sommerfeld coefficient": "in its own ferromagnetic order"}, "values": {"Sommerfeld coefficient": 4.12}, "minus_measured": {"Sommerfeld coefficient": -6.88}, "volume_above_measured_percent": -0.7, "magnetic_order": "ferromagnetic, undecided", "vCPU_hours": 1.1, "H100_GPU_hours": 0.001, "longest_run": "Our DFT code, r²SCAN single point (7 atoms, 7×7×7 k-mesh, spin-polarised, light settings): 2.0 min on 4 vCPUs (Intel Xeon Platinum 8259CL)"}, {"method": "r²SCAN's bands alone, averaged over about 0.1 eV", "program": "VASP 6.6.1", "qualified_as": {"Sommerfeld coefficient": "in its own ferromagnetic order"}, "values": {"Sommerfeld coefficient": 4.06}, "minus_measured": {"Sommerfeld coefficient": -6.94}, "volume_above_measured_percent": -0.7, "magnetic_order": "ferromagnetic, undecided"}, {"method": "r²SCAN+D3's bands alone, averaged over about 0.1 eV", "program": "our DFT code", "qualified_as": {"Sommerfeld coefficient": "in its own ferromagnetic order"}, "values": {"Sommerfeld coefficient": 4.23}, "minus_measured": {"Sommerfeld coefficient": -6.77}, "volume_above_measured_percent": -2.5, "magnetic_order": "ferromagnetic", "vCPU_hours": 1.4, "longest_run": "Our DFT code, r²SCAN+D3 single point (7 atoms, 7×7×7 k-mesh, spin-polarised, light settings): 97 s on 4 vCPUs (Intel Xeon)"}, {"method": "r²SCAN+D4's bands alone, averaged over about 0.1 eV", "program": "our DFT code", "qualified_as": {"Sommerfeld coefficient": "in its own ferromagnetic order"}, "values": {"Sommerfeld coefficient": 4.19}, "minus_measured": {"Sommerfeld coefficient": -6.81}, "volume_above_measured_percent": -1.9, "magnetic_order": "ferromagnetic", "vCPU_hours": 2.0, "longest_run": "Our DFT code, r²SCAN+D4 single point (7 atoms, 7×7×7 k-mesh, spin-polarised, light settings): 99 s on 4 vCPUs (Intel Xeon)"}, {"method": "r²SCAN+rVV10's bands alone, averaged over about 0.1 eV", "program": "our DFT code", "qualified_as": {"Sommerfeld coefficient": "in its own ferromagnetic order"}, "values": {"Sommerfeld coefficient": 4.24}, "minus_measured": {"Sommerfeld coefficient": -6.76}, "volume_above_measured_percent": -2.1, "magnetic_order": "ferromagnetic", "vCPU_hours": 3.3, "longest_run": "Our DFT code, r²SCAN+rVV10 relaxation (14 atoms, 200 k-points, spin-polarised, 4 steps): 2.3 min on 16 vCPUs (Intel Xeon)"}], "functionals with a Hubbard U": [{"method": "PBE+U's bands alone, averaged over about 0.1 eV", "program": "our DFT code", "qualified_as": {"Sommerfeld coefficient": "in its own ferromagnetic order"}, "values": {"Sommerfeld coefficient": 4.9}, "minus_measured": {"Sommerfeld coefficient": -6.1}, "volume_above_measured_percent": 8.8, "magnetic_order": "ferromagnetic", "vCPU_hours": 1.8, "longest_run": "Our DFT code, PBE+U search for the lowest filling of the orbitals (7 atoms, 16 k-points, spin-polarised, light settings): 82 s on 4 vCPUs (Intel Xeon)"}]}, "without_a_value": [{"methods": ["SCAN in VASP"], "why": "Our set-up doesn't run it."}, {"methods": ["revTPSS in VASP"], "why": "Our set-up doesn't run it."}]}